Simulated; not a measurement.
{"formula": "TlBiS2", "space_group": "R-3m", "property": "cell", "units": {"volume": "Å³ per atom", "a": "Å", "c": "Å"}, "notes": ["The measured volume is a single paper's, mostly at room temperature, and other papers' can differ from it by 1 or 2%.", "A calculated cell leaves out zero-point and thermal expansion, unless its method names them.", "The starting structure is a measured one from the Crystallography Open Database, with 4 atoms in the primitive cell.", "A method without structure_from relaxed the crystal itself. Its time sums all of its runs on this crystal, with any search of magnetic orders. A method with structure_from starts from that ground state, whose runs its time leaves out, and so does one with relaxed_again_from, which then relaxes the crystal by its own method. Runs on elements and free atoms, which many crystals share, are mostly left out too. Machines differ, so like runs' times can differ severalfold. K-points are counted before symmetry."], "measured": [{"quantity": "volume", "value": 26.59, "conditions": "at 295 K", "source": "Teske and Bensch, Acta Crystallographica E, 2006; COD 2209681"}, {"quantity": "a", "value": 4.104, "conditions": "at 295 K", "source": "Teske and Bensch, Acta Crystallographica E, 2006; COD 2209681"}, {"quantity": "c", "value": 21.872, "conditions": "at 295 K", "source": "Teske and Bensch, Acta Crystallographica E, 2006; COD 2209681"}], "calculated": {"the local density approximation": [{"method": "LDA", "program": "our DFT code", "values": {"volume": 25.24, "a": 4.052, "c": 21.301}, "minus_measured": {"volume": -1.35, "a": -0.052, "c": -0.571}, "volume_above_measured_percent": -5.0, "vCPU_hours": 0.074, "longest_run": "Our DFT code, LDA relaxation (4 atoms, 2,048 k-points, 5 steps): 8 s on 16 vCPUs (AMD EPYC)"}], "GGAs": [{"method": "AM05", "program": "VASP 6.6.1", "values": {"volume": 26.63, "a": 4.098, "c": 21.975}, "minus_measured": {"volume": 0.04, "a": -0.006, "c": 0.103}, "volume_above_measured_percent": 0.2}, {"method": "BLYP", "program": "our DFT code", "values": {"volume": 29.95, "a": 4.259, "c": 22.881}, "minus_measured": {"volume": 3.36, "a": 0.155, "c": 1.009}, "volume_above_measured_percent": 12.7, "vCPU_hours": 0.022, "longest_run": "Our DFT code, BLYP relaxation (4 atoms, 392 k-points, 4 steps): 5 s on 4 vCPUs (AMD EPYC)"}, {"method": "PBE", "program": "VASP 6.6.1", "values": {"volume": 27.89, "a": 4.159, "c": 22.343}, "minus_measured": {"volume": 1.3, "a": 0.055, "c": 0.471}, "volume_above_measured_percent": 4.9}, {"method": "PBE", "program": "our DFT code", "values": {"volume": 27.88, "a": 4.157, "c": 22.355}, "minus_measured": {"volume": 1.29, "a": 0.053, "c": 0.483}, "volume_above_measured_percent": 4.9, "vCPU_hours": 0.021, "longest_run": "Our DFT code, PBE relaxation (4 atoms, 392 k-points, 5 steps): 5 s on 4 vCPUs (AMD EPYC)"}, {"method": "PBEsol", "program": "our DFT code", "values": {"volume": 26.17, "a": 4.084, "c": 21.74}, "minus_measured": {"volume": -0.42, "a": -0.02, "c": -0.132}, "volume_above_measured_percent": -1.6, "vCPU_hours": 0.031, "longest_run": "Our DFT code, PBEsol relaxation (4 atoms, 392 k-points, 5 steps): 5 s on 4 vCPUs (AMD EPYC)"}, {"method": "PBEsol", "program": "VASP 6.6.1", "values": {"volume": 26.2, "a": 4.083, "c": 21.784}, "minus_measured": {"volume": -0.39, "a": -0.021, "c": -0.088}, "volume_above_measured_percent": -1.4}, {"method": "revPBE", "program": "our DFT code", "values": {"volume": 28.85, "a": 4.194, "c": 22.722}, "minus_measured": {"volume": 2.26, "a": 0.09, "c": 0.85}, "volume_above_measured_percent": 8.5, "vCPU_hours": 0.022, "longest_run": "Our DFT code, revPBE relaxation (4 atoms, 392 k-points, 5 steps): 5 s on 4 vCPUs (AMD EPYC)"}, {"method": "RPBE", "program": "our DFT code", "values": {"volume": 29.24, "a": 4.209, "c": 22.864}, "minus_measured": {"volume": 2.65, "a": 0.105, "c": 0.992}, "volume_above_measured_percent": 10.0, "vCPU_hours": 0.022, "longest_run": "Our DFT code, RPBE relaxation (4 atoms, 392 k-points, 4 steps): 5 s on 4 vCPUs (AMD EPYC)"}], "GGAs with dispersion forces": [{"method": "BEEF-vdW", "program": "VASP 6.6.1", "values": {"volume": 28.66, "a": 4.188, "c": 22.645}, "minus_measured": {"volume": 2.07, "a": 0.084, "c": 0.773}, "volume_above_measured_percent": 7.8}, {"method": "optB86b-vdW", "program": "VASP 6.6.1", "values": {"volume": 26.93, "a": 4.116, "c": 22.019}, "minus_measured": {"volume": 0.34, "a": 0.012, "c": 0.147}, "volume_above_measured_percent": 1.3}, {"method": "optB88-vdW", "program": "VASP 6.6.1", "values": {"volume": 27.5, "a": 4.147, "c": 22.161}, "minus_measured": {"volume": 0.91, "a": 0.043, "c": 0.289}, "volume_above_measured_percent": 3.4}, {"method": "PBE+D3", "program": "our DFT code", "values": {"volume": 26.67, "a": 4.098, "c": 22.002}, "minus_measured": {"volume": 0.08, "a": -0.006, "c": 0.13}, "volume_above_measured_percent": 0.3, "vCPU_hours": 0.028, "longest_run": "Our DFT code, PBE+D3 relaxation (4 atoms, 392 k-points, 5 steps): 5 s on 4 vCPUs (AMD EPYC)"}, {"method": "rev-vdW-DF2", "program": "VASP 6.6.1", "values": {"volume": 27.08, "a": 4.125, "c": 22.05}, "minus_measured": {"volume": 0.49, "a": 0.021, "c": 0.178}, "volume_above_measured_percent": 1.9}, {"method": "revPBE+D3", "program": "our DFT code", "values": {"volume": 26.49, "a": 4.076, "c": 22.097}, "minus_measured": {"volume": -0.1, "a": -0.028, "c": 0.225}, "volume_above_measured_percent": -0.4, "vCPU_hours": 0.022, "longest_run": "Our DFT code, revPBE+D3 relaxation (4 atoms, 392 k-points, 5 steps): 5 s on 4 vCPUs (AMD EPYC)"}, {"method": "rVV10", "program": "VASP 6.6.1", "values": {"volume": 27.92, "a": 4.175, "c": 22.188}, "minus_measured": {"volume": 1.33, "a": 0.071, "c": 0.316}, "volume_above_measured_percent": 5.0}, {"method": "vdW-DF-cx", "program": "VASP 6.6.1", "values": {"volume": 26.48, "a": 4.09, "c": 21.933}, "minus_measured": {"volume": -0.11, "a": -0.014, "c": 0.061}, "volume_above_measured_percent": -0.4}, {"method": "vdW-DF2", "program": "VASP 6.6.1", "values": {"volume": 30.31, "a": 4.282, "c": 22.906}, "minus_measured": {"volume": 3.72, "a": 0.178, "c": 1.034}, "volume_above_measured_percent": 14.0}, {"method": "vdW-DF3-opt2", "program": "VASP 6.6.1", "values": {"volume": 26.89, "a": 4.118, "c": 21.976}, "minus_measured": {"volume": 0.3, "a": 0.014, "c": 0.104}, "volume_above_measured_percent": 1.2}], "meta-GGAs": [{"method": "LAK", "program": "VASP 6.6.1", "values": {"volume": 29.16, "a": 4.21, "c": 22.797}, "minus_measured": {"volume": 2.57, "a": 0.106, "c": 0.925}, "volume_above_measured_percent": 9.7}, {"method": "MS2", "program": "VASP 6.6.1", "values": {"volume": 26.87, "a": 4.098, "c": 22.168}, "minus_measured": {"volume": 0.28, "a": -0.006, "c": 0.296}, "volume_above_measured_percent": 1.1}, {"method": "OFR2", "program": "VASP 6.6.1", "values": {"volume": 26.49, "a": 4.087, "c": 21.977}, "minus_measured": {"volume": -0.1, "a": -0.017, "c": 0.105}, "volume_above_measured_percent": -0.3}, {"method": "revTPSS", "program": "VASP 6.6.1", "values": {"volume": 27.08, "a": 4.103, "c": 22.29}, "minus_measured": {"volume": 0.49, "a": -0.001, "c": 0.418}, "volume_above_measured_percent": 1.9}, {"method": "r²SCAN", "program": "our DFT code", "values": {"volume": 27.32, "a": 4.121, "c": 22.289}, "minus_measured": {"volume": 0.73, "a": 0.017, "c": 0.417}, "volume_above_measured_percent": 2.7, "vCPU_hours": 0.037, "longest_run": "Our DFT code, r²SCAN relaxation (4 atoms, 392 k-points, 5 steps): 8 s on 4 vCPUs (Intel Xeon)"}, {"method": "r²SCAN", "program": "VASP 6.6.1", "values": {"volume": 27.31, "a": 4.122, "c": 22.27}, "minus_measured": {"volume": 0.72, "a": 0.018, "c": 0.398}, "volume_above_measured_percent": 2.7}, {"method": "r²SCAN", "program": "ABINIT 10.8.3", "values": {"volume": 27.35, "a": 4.124, "c": 22.278}, "minus_measured": {"volume": 0.76, "a": 0.02, "c": 0.406}, "volume_above_measured_percent": 2.9}, {"method": "r²SCAN+D3", "program": "our DFT code", "values": {"volume": 26.77, "a": 4.095, "c": 22.115}, "minus_measured": {"volume": 0.18, "a": -0.009, "c": 0.243}, "volume_above_measured_percent": 0.7, "vCPU_hours": 0.026, "longest_run": "Our DFT code, r²SCAN+D3 relaxation (4 atoms, 392 k-points, 5 steps): 6 s on 4 vCPUs (AMD EPYC)"}, {"method": "r²SCAN+D4", "program": "our DFT code", "values": {"volume": 27.15, "a": 4.108, "c": 22.288}, "minus_measured": {"volume": 0.56, "a": 0.004, "c": 0.416}, "volume_above_measured_percent": 2.1, "vCPU_hours": 0.023, "longest_run": "Our DFT code, r²SCAN+D4 relaxation (4 atoms, 196 k-points, 5 steps): 5 s on 4 vCPUs (AMD EPYC)"}, {"method": "r²SCAN+rVV10", "program": "our DFT code", "values": {"volume": 26.75, "a": 4.095, "c": 22.098}, "minus_measured": {"volume": 0.16, "a": -0.009, "c": 0.226}, "volume_above_measured_percent": 0.6, "vCPU_hours": 0.037, "longest_run": "Our DFT code, r²SCAN+rVV10 relaxation (4 atoms, 392 k-points, 5 steps): 8 s on 4 vCPUs (Intel Xeon)"}, {"method": "r²SCAN-L", "program": "VASP 6.6.1", "values": {"volume": 27.52, "a": 4.128, "c": 22.38}, "minus_measured": {"volume": 0.93, "a": 0.024, "c": 0.508}, "volume_above_measured_percent": 3.5}, {"method": "SCAN", "program": "VASP 6.6.1", "values": {"volume": 27.07, "a": 4.119, "c": 22.11}, "minus_measured": {"volume": 0.48, "a": 0.015, "c": 0.238}, "volume_above_measured_percent": 1.8}], "hybrid functionals": [{"method": "B3LYP", "program": "our DFT code", "values": {"volume": 29.04, "a": 4.206, "c": 22.745}, "minus_measured": {"volume": 2.45, "a": 0.102, "c": 0.873}, "volume_above_measured_percent": 9.2, "vCPU_hours": 0.21, "longest_run": "Our DFT code, B3LYP single point (4 atoms, 196 k-points): 15 s on 16 vCPUs (Intel Xeon)"}, {"method": "HSE06", "program": "our DFT code", "values": {"volume": 27.33, "a": 4.119, "c": 22.323}, "minus_measured": {"volume": 0.74, "a": 0.015, "c": 0.451}, "volume_above_measured_percent": 2.8, "vCPU_hours": 0.18, "longest_run": "Our DFT code, HSE06 relaxation (4 atoms, 81 k-points, 5 steps): 23 s on 16 vCPUs (Intel Xeon)"}, {"method": "HSE06", "program": "VASP 6.6.1", "values": {"volume": 27.29, "a": 4.117, "c": 22.305}, "minus_measured": {"volume": 0.7, "a": 0.013, "c": 0.433}, "volume_above_measured_percent": 2.6}, {"method": "HSE06+D3", "program": "our DFT code", "values": {"volume": 25.84, "a": 4.048, "c": 21.854}, "minus_measured": {"volume": -0.75, "a": -0.056, "c": -0.018}, "volume_above_measured_percent": -2.8, "vCPU_hours": 0.15, "longest_run": "Our DFT code, HSE06 single point with band energies (4 atoms, 196 k-points, bands at 1 k-point): 15 s on 16 vCPUs (Intel Xeon)"}, {"method": "HSEsol", "program": "our DFT code", "values": {"volume": 26.23, "a": 4.073, "c": 21.909}, "minus_measured": {"volume": -0.36, "a": -0.031, "c": 0.037}, "volume_above_measured_percent": -1.3, "vCPU_hours": 0.46, "longest_run": "Our DFT code, HSEsol relaxation (4 atoms, 81 k-points, 6 steps): 76 s on 16 vCPUs (Intel Xeon)"}, {"method": "PBE0", "program": "our DFT code", "values": {"volume": 27.33, "a": 4.117, "c": 22.341}, "minus_measured": {"volume": 0.74, "a": 0.013, "c": 0.469}, "volume_above_measured_percent": 2.8, "vCPU_hours": 0.21, "longest_run": "Our DFT code, PBE0 single point with band energies (4 atoms, 196 k-points, bands at 1 k-point): 18 s on 16 vCPUs (Intel Xeon)"}, {"method": "r²SCAN0", "program": "our DFT code", "values": {"volume": 27.14, "a": 4.103, "c": 22.339}, "minus_measured": {"volume": 0.55, "a": -0.001, "c": 0.467}, "volume_above_measured_percent": 2.1, "vCPU_hours": 0.17, "longest_run": "Our DFT code, r²SCAN0 single point with band energies (4 atoms, 196 k-points, bands at 1 k-point): 11 s on 16 vCPUs (AMD EPYC)"}, {"method": "r²SCANh", "program": "our DFT code", "values": {"volume": 27.25, "a": 4.114, "c": 22.304}, "minus_measured": {"volume": 0.66, "a": 0.01, "c": 0.432}, "volume_above_measured_percent": 2.5, "vCPU_hours": 0.22, "longest_run": "Our DFT code, r²SCANh single point with band energies (4 atoms, 196 k-points, bands at 1 k-point): 19 s on 16 vCPUs (Intel Xeon)"}]}}